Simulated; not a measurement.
{"formula": "Ba3InS4Cl", "space_group": "I4/mcm", "property": "cell", "units": {"volume": "Å³ per atom", "a": "Å", "c": "Å"}, "notes": ["The measured volume is a single paper's, mostly at room temperature, and other papers' can differ from it by 1 or 2%.", "A calculated cell leaves out zero-point and thermal expansion, unless its method names them.", "The starting structure is a measured one from the Crystallography Open Database, with 18 atoms in the primitive cell.", "A method without structure_from relaxed the crystal itself. Its time sums all of its runs on this crystal, with any search of magnetic orders. A method with structure_from starts from that ground state, whose runs its time leaves out, and so does one with relaxed_again_from, which then relaxes the crystal by its own method. Runs on elements and free atoms, which many crystals share, are mostly left out too. Machines differ, so like runs' times can differ severalfold. K-points are counted before symmetry."], "measured": [{"quantity": "volume", "value": 27.93, "conditions": "at an unlisted temperature", "source": "Pan et al., Journal of Solid State Chemistry, 2014; COD 1562238"}, {"quantity": "a", "value": 8.361, "conditions": "at an unlisted temperature", "source": "Pan et al., Journal of Solid State Chemistry, 2014; COD 1562238"}, {"quantity": "c", "value": 14.381, "conditions": "at an unlisted temperature", "source": "Pan et al., Journal of Solid State Chemistry, 2014; COD 1562238"}], "calculated": {"the local density approximation": [{"method": "LDA", "program": "our DFT code", "values": {"volume": 26.13, "a": 8.142, "c": 14.189}, "minus_measured": {"volume": -1.8, "a": -0.219, "c": -0.192}, "volume_above_measured_percent": -6.4, "vCPU_hours": 0.091, "longest_run": "Our DFT code, LDA single point with band energies (18 atoms, 3×3×3 k-mesh, bands at 37 k-points): 28 s on 4 vCPUs (AMD EPYC)"}], "GGAs": [{"method": "AM05", "program": "VASP 6.6.1", "values": {"volume": 27.66, "a": 8.323, "c": 14.374}, "minus_measured": {"volume": -0.27, "a": -0.038, "c": -0.007}, "volume_above_measured_percent": -1.0}, {"method": "BLYP", "program": "our DFT code", "values": {"volume": 30.74, "a": 8.644, "c": 14.812}, "minus_measured": {"volume": 2.81, "a": 0.283, "c": 0.431}, "volume_above_measured_percent": 10.1, "vCPU_hours": 0.11, "longest_run": "Our DFT code, BLYP single point with band energies (18 atoms, 16 k-points, bands at 37 k-points): 33 s on 4 vCPUs (AMD EPYC)"}, {"method": "PBE", "program": "VASP 6.6.1", "values": {"volume": 28.82, "a": 8.445, "c": 14.551}, "minus_measured": {"volume": 0.89, "a": 0.084, "c": 0.17}, "volume_above_measured_percent": 3.2}, {"method": "PBE", "program": "our DFT code", "values": {"volume": 28.82, "a": 8.445, "c": 14.547}, "minus_measured": {"volume": 0.89, "a": 0.084, "c": 0.166}, "volume_above_measured_percent": 3.2, "vCPU_hours": 0.099, "longest_run": "Our DFT code, PBE single point with band energies (18 atoms, 16 k-points, bands at 38 k-points): 23 s on 4 vCPUs (AMD EPYC)"}, {"method": "PBEsol", "program": "our DFT code", "values": {"volume": 27.11, "a": 8.254, "c": 14.326}, "minus_measured": {"volume": -0.82, "a": -0.107, "c": -0.055}, "volume_above_measured_percent": -2.9, "vCPU_hours": 0.1, "longest_run": "Our DFT code, PBEsol single point with band energies (18 atoms, 3×3×3 k-mesh, bands at 38 k-points): 29 s on 4 vCPUs (AMD EPYC)"}, {"method": "PBEsol", "program": "VASP 6.6.1", "values": {"volume": 27.13, "a": 8.258, "c": 14.322}, "minus_measured": {"volume": -0.8, "a": -0.103, "c": -0.059}, "volume_above_measured_percent": -2.9}, {"method": "revPBE", "program": "our DFT code", "values": {"volume": 29.92, "a": 8.569, "c": 14.669}, "minus_measured": {"volume": 1.99, "a": 0.208, "c": 0.288}, "volume_above_measured_percent": 7.1, "vCPU_hours": 0.11, "longest_run": "Our DFT code, revPBE single point with band energies (18 atoms, 16 k-points, bands at 38 k-points): 26 s on 4 vCPUs (AMD EPYC)"}, {"method": "RPBE", "program": "our DFT code", "values": {"volume": 30.33, "a": 8.614, "c": 14.714}, "minus_measured": {"volume": 2.4, "a": 0.253, "c": 0.333}, "volume_above_measured_percent": 8.6, "vCPU_hours": 0.11, "longest_run": "Our DFT code, RPBE single point with band energies (18 atoms, 16 k-points, bands at 37 k-points): 32 s on 4 vCPUs (AMD EPYC)"}], "GGAs with dispersion forces": [{"method": "BEEF-vdW", "program": "VASP 6.6.1", "values": {"volume": 29.31, "a": 8.497, "c": 14.617}, "minus_measured": {"volume": 1.38, "a": 0.136, "c": 0.236}, "volume_above_measured_percent": 5.0}, {"method": "optB86b-vdW", "program": "VASP 6.6.1", "values": {"volume": 27.66, "a": 8.311, "c": 14.418}, "minus_measured": {"volume": -0.27, "a": -0.05, "c": 0.037}, "volume_above_measured_percent": -0.9}, {"method": "optB88-vdW", "program": "VASP 6.6.1", "values": {"volume": 28.14, "a": 8.36, "c": 14.495}, "minus_measured": {"volume": 0.21, "a": -0.001, "c": 0.114}, "volume_above_measured_percent": 0.8}, {"method": "PBE+D3", "program": "our DFT code", "values": {"volume": 27.58, "a": 8.303, "c": 14.403}, "minus_measured": {"volume": -0.35, "a": -0.058, "c": 0.022}, "volume_above_measured_percent": -1.2, "vCPU_hours": 0.1, "longest_run": "Our DFT code, PBE+D3 single point with band energies (18 atoms, 3×3×3 k-mesh, bands at 38 k-points): 25 s on 4 vCPUs (AMD EPYC)"}, {"method": "rev-vdW-DF2", "program": "VASP 6.6.1", "values": {"volume": 27.78, "a": 8.324, "c": 14.436}, "minus_measured": {"volume": -0.15, "a": -0.037, "c": 0.055}, "volume_above_measured_percent": -0.5}, {"method": "revPBE+D3", "program": "our DFT code", "values": {"volume": 27.49, "a": 8.292, "c": 14.392}, "minus_measured": {"volume": -0.44, "a": -0.069, "c": 0.011}, "volume_above_measured_percent": -1.6, "vCPU_hours": 0.11, "longest_run": "Our DFT code, revPBE+D3 single point with band energies (18 atoms, 3×3×3 k-mesh, bands at 38 k-points): 22 s on 4 vCPUs (AMD EPYC)"}, {"method": "rVV10", "program": "VASP 6.6.1", "values": {"volume": 28.55, "a": 8.398, "c": 14.576}, "minus_measured": {"volume": 0.62, "a": 0.037, "c": 0.195}, "volume_above_measured_percent": 2.2}, {"method": "vdW-DF-cx", "program": "VASP 6.6.1", "values": {"volume": 27.25, "a": 8.266, "c": 14.356}, "minus_measured": {"volume": -0.68, "a": -0.095, "c": -0.025}, "volume_above_measured_percent": -2.4}, {"method": "vdW-DF2", "program": "VASP 6.6.1", "values": {"volume": 30.57, "a": 8.604, "c": 14.863}, "minus_measured": {"volume": 2.64, "a": 0.243, "c": 0.482}, "volume_above_measured_percent": 9.5}, {"method": "vdW-DF3-opt2", "program": "VASP 6.6.1", "values": {"volume": 27.56, "a": 8.299, "c": 14.408}, "minus_measured": {"volume": -0.37, "a": -0.062, "c": 0.027}, "volume_above_measured_percent": -1.3}], "meta-GGAs": [{"method": "LAK", "program": "VASP 6.6.1", "values": {"volume": 29.31, "a": 8.489, "c": 14.64}, "minus_measured": {"volume": 1.38, "a": 0.128, "c": 0.259}, "volume_above_measured_percent": 5.0}, {"method": "MS2", "program": "VASP 6.6.1", "values": {"volume": 28.16, "a": 8.376, "c": 14.451}, "minus_measured": {"volume": 0.23, "a": 0.015, "c": 0.07}, "volume_above_measured_percent": 0.9}, {"method": "revTPSS", "program": "VASP 6.6.1", "values": {"volume": 28.08, "a": 8.361, "c": 14.461}, "minus_measured": {"volume": 0.15, "a": 0.0, "c": 0.08}, "volume_above_measured_percent": 0.5}, {"method": "r²SCAN", "program": "our DFT code", "values": {"volume": 28.46, "a": 8.407, "c": 14.494}, "minus_measured": {"volume": 0.53, "a": 0.046, "c": 0.113}, "volume_above_measured_percent": 1.9, "vCPU_hours": 0.097, "longest_run": "Our DFT code, r²SCAN single point (18 atoms, 16 k-points, spin-polarised): 11 s on 4 vCPUs (AMD EPYC)"}, {"method": "r²SCAN", "program": "VASP 6.6.1", "values": {"volume": 28.46, "a": 8.407, "c": 14.495}, "minus_measured": {"volume": 0.53, "a": 0.046, "c": 0.114}, "volume_above_measured_percent": 1.9}, {"method": "r²SCAN", "program": "ABINIT 10.8.3", "values": {"volume": 28.76, "a": 8.442, "c": 14.525}, "minus_measured": {"volume": 0.83, "a": 0.081, "c": 0.144}, "volume_above_measured_percent": 3.0}, {"method": "r²SCAN+D3", "program": "our DFT code", "values": {"volume": 27.9, "a": 8.343, "c": 14.433}, "minus_measured": {"volume": -0.03, "a": -0.018, "c": 0.052}, "volume_above_measured_percent": -0.1, "vCPU_hours": 0.16, "longest_run": "Our DFT code, r²SCAN+D3 single point with band energies (18 atoms, 16 k-points, bands at 38 k-points): 19 s on 16 vCPUs (Intel Xeon)"}, {"method": "r²SCAN+D4", "program": "our DFT code", "values": {"volume": 28.1, "a": 8.366, "c": 14.454}, "minus_measured": {"volume": 0.17, "a": 0.005, "c": 0.073}, "volume_above_measured_percent": 0.6, "vCPU_hours": 0.11, "longest_run": "Our DFT code, r²SCAN+D4 single point (18 atoms, 16 k-points, spin-polarised): 17 s on 4 vCPUs (AMD EPYC)"}, {"method": "r²SCAN+rVV10", "program": "our DFT code", "values": {"volume": 27.86, "a": 8.335, "c": 14.435}, "minus_measured": {"volume": -0.07, "a": -0.026, "c": 0.054}, "volume_above_measured_percent": -0.2, "vCPU_hours": 0.097, "longest_run": "Our DFT code, r²SCAN+rVV10 single point (18 atoms, 16 k-points, spin-polarised): 11 s on 4 vCPUs (AMD EPYC)"}, {"method": "SCAN", "program": "VASP 6.6.1", "values": {"volume": 28.29, "a": 8.39, "c": 14.468}, "minus_measured": {"volume": 0.36, "a": 0.029, "c": 0.087}, "volume_above_measured_percent": 1.3}], "hybrid functionals": [{"method": "B3LYP", "program": "our DFT code", "values": {"volume": 29.95, "a": 8.572, "c": 14.671}, "minus_measured": {"volume": 2.02, "a": 0.211, "c": 0.29}, "volume_above_measured_percent": 7.2, "vCPU_hours": 0.51, "longest_run": "Our DFT code, B3LYP relaxation (18 atoms, 2×2×2 k-mesh, 5 steps): 50 s on 16 vCPUs (Intel Xeon)"}, {"method": "HSE06", "program": "our DFT code", "values": {"volume": 28.38, "a": 8.406, "c": 14.459}, "minus_measured": {"volume": 0.45, "a": 0.045, "c": 0.078}, "volume_above_measured_percent": 1.6, "vCPU_hours": 0.36, "longest_run": "Our DFT code, HSE06 single point with band energies (18 atoms, 16 k-points, bands at 4 k-points): 30 s on 16 vCPUs (AMD EPYC)"}, {"method": "HSE06", "program": "VASP 6.6.1", "values": {"volume": 28.38, "a": 8.405, "c": 14.463}, "minus_measured": {"volume": 0.45, "a": 0.044, "c": 0.082}, "volume_above_measured_percent": 1.6}, {"method": "HSE06+D3", "program": "our DFT code", "values": {"volume": 26.78, "a": 8.217, "c": 14.277}, "minus_measured": {"volume": -1.15, "a": -0.144, "c": -0.104}, "volume_above_measured_percent": -4.1, "vCPU_hours": 0.45, "longest_run": "Our DFT code, HSE06 single point with band energies (18 atoms, 16 k-points, bands at 3 k-points): 36 s on 16 vCPUs (Intel Xeon)"}, {"method": "HSEsol", "program": "our DFT code", "values": {"volume": 27.24, "a": 8.278, "c": 14.311}, "minus_measured": {"volume": -0.69, "a": -0.083, "c": -0.07}, "volume_above_measured_percent": -2.5, "vCPU_hours": 1.0, "longest_run": "Our DFT code, HSEsol relaxation (18 atoms, 2×2×2 k-mesh, 5 steps): 2.5 min on 16 vCPUs (AMD EPYC)"}, {"method": "PBE0", "program": "our DFT code", "values": {"volume": 28.33, "a": 8.401, "c": 14.454}, "minus_measured": {"volume": 0.4, "a": 0.04, "c": 0.073}, "volume_above_measured_percent": 1.5, "vCPU_hours": 0.45, "longest_run": "Our DFT code, PBE0 single point with band energies (18 atoms, 16 k-points, bands at 4 k-points): 43 s on 16 vCPUs (AMD EPYC)"}, {"method": "r²SCAN0", "program": "our DFT code", "values": {"volume": 28.24, "a": 8.391, "c": 14.439}, "minus_measured": {"volume": 0.31, "a": 0.03, "c": 0.058}, "volume_above_measured_percent": 1.1, "vCPU_hours": 0.57, "longest_run": "Our DFT code, r²SCAN0 relaxation (18 atoms, 2×2×2 k-mesh, 4 steps): 56 s on 16 vCPUs (Intel Xeon)"}, {"method": "r²SCANh", "program": "our DFT code", "values": {"volume": 28.38, "a": 8.402, "c": 14.472}, "minus_measured": {"volume": 0.45, "a": 0.041, "c": 0.091}, "volume_above_measured_percent": 1.6, "vCPU_hours": 0.52, "longest_run": "Our DFT code, r²SCANh single point with band energies (18 atoms, 16 k-points, bands at 4 k-points): 54 s on 16 vCPUs (Intel Xeon)"}]}, "without_a_value": [{"methods": ["r²SCAN-L in VASP"], "why": "Our set-up doesn't run it."}, {"methods": ["OFR2 in VASP"], "why": "Our set-up doesn't run it."}]}